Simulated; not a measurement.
{"formula": "ScPt3", "space_group": "Pm-3m", "property": "cell", "units": {"volume": "Å³ per atom", "a": "Å"}, "notes": ["The measured volume is a single paper's, mostly at room temperature, and other papers' can differ from it by 1 or 2%.", "A calculated cell leaves out zero-point and thermal expansion, unless its method names them.", "The starting structure is a measured one from the Crystallography Open Database, with 4 atoms in the primitive cell.", "Each ground state has the lowest of a few collinear magnetic orders, which needn't be the real crystal's.", "A method without structure_from relaxed the crystal itself. Its time sums all of its runs on this crystal, with any search of magnetic orders. A method with structure_from starts from that ground state, whose runs its time leaves out, and so does one with relaxed_again_from, which then relaxes the crystal by its own method. Runs on elements and free atoms, which many crystals share, are mostly left out too. Machines differ, so like runs' times can differ severalfold. K-points are counted before symmetry."], "measured": [{"quantity": "volume", "value": 15.45, "conditions": "at an unlisted temperature", "source": "Bronger, Journal of the Less-Common Metals 12, 63, 1967; COD 1523300"}, {"quantity": "a", "value": 3.954, "conditions": "at an unlisted temperature", "source": "Bronger, Journal of the Less-Common Metals 12, 63, 1967; COD 1523300"}], "calculated": {"learned potentials": [{"method": "MACE-MPA-0 (a learned potential that was trained on PBE), at its own relaxed structure and not DFT's", "program": "UPET 0.3.1; MACE 0.3.16; ASE 3.30", "calculation": "a look by learned potentials", "values": {"volume": 16.25}, "minus_measured": {"volume": 0.8}, "vCPU_hours": 0.19, "longest_run": "The learned potentials MACE-MPA-0, PET-MAD, PET-OMat and PET-OMATPES, relaxation in each (12 atoms): 29 s on 4 vCPUs (AMD EPYC)", "time_is_shared_with": ["PET-MAD", "PET-OMATPES", "PET-OMat"]}, {"method": "PET-MAD (a learned potential that was trained on r²SCAN), at its own relaxed structure and not DFT's", "program": "UPET 0.3.1; MACE 0.3.16; ASE 3.30", "calculation": "a look by learned potentials", "values": {"volume": 15.77}, "minus_measured": {"volume": 0.32}, "vCPU_hours": 0.19, "longest_run": "The learned potentials MACE-MPA-0, PET-MAD, PET-OMat and PET-OMATPES, relaxation in each (12 atoms): 29 s on 4 vCPUs (AMD EPYC)", "time_is_shared_with": ["PET-OMATPES", "PET-OMat", "MACE-MPA-0"]}, {"method": "PET-OMat (a learned potential that was trained on PBE), at its own relaxed structure and not DFT's", "program": "UPET 0.3.1; MACE 0.3.16; ASE 3.30", "calculation": "a look by learned potentials", "values": {"volume": 16.05}, "minus_measured": {"volume": 0.6}, "vCPU_hours": 0.19, "longest_run": "The learned potentials MACE-MPA-0, PET-MAD, PET-OMat and PET-OMATPES, relaxation in each (12 atoms): 29 s on 4 vCPUs (AMD EPYC)", "time_is_shared_with": ["PET-MAD", "PET-OMATPES", "MACE-MPA-0"]}, {"method": "PET-OMATPES (a learned potential that was trained on r²SCAN), at its own relaxed structure and not DFT's", "program": "UPET 0.3.1; MACE 0.3.16; ASE 3.30", "calculation": "a look by learned potentials", "values": {"volume": 15.81}, "minus_measured": {"volume": 0.36}, "vCPU_hours": 0.19, "longest_run": "The learned potentials MACE-MPA-0, PET-MAD, PET-OMat and PET-OMATPES, relaxation in each (12 atoms): 29 s on 4 vCPUs (AMD EPYC)", "time_is_shared_with": ["PET-MAD", "PET-OMat", "MACE-MPA-0"]}], "the local density approximation": [{"method": "LDA", "program": "our DFT code", "values": {"volume": 15.08, "a": 3.922}, "minus_measured": {"volume": -0.37, "a": -0.032}, "volume_above_measured_percent": -2.4, "magnetic_order": "none", "vCPU_hours": 0.054, "longest_run": "Our DFT code, LDA single point (4 atoms, 128 k-points, spin-polarised): 11 s on 4 vCPUs (Intel Xeon)"}], "GGAs": [{"method": "AM05", "program": "VASP 6.6.1", "values": {"volume": 15.34, "a": 3.944}, "minus_measured": {"volume": -0.11, "a": -0.01}, "volume_above_measured_percent": -0.7, "magnetic_order": "none"}, {"method": "BLYP", "program": "our DFT code", "values": {"volume": 16.97, "a": 4.079}, "minus_measured": {"volume": 1.52, "a": 0.125}, "volume_above_measured_percent": 9.8, "magnetic_order": "none", "vCPU_hours": 0.12, "longest_run": "Our DFT code, BLYP relaxation (4 atoms, 686 k-points, 5 steps): 14 s on 4 vCPUs (Intel Xeon)"}, {"method": "PBE", "program": "VASP 6.6.1", "values": {"volume": 16.07, "a": 4.006}, "minus_measured": {"volume": 0.62, "a": 0.052}, "volume_above_measured_percent": 4.0, "magnetic_order": "none"}, {"method": "PBE", "program": "our DFT code", "values": {"volume": 16.06, "a": 4.005}, "minus_measured": {"volume": 0.61, "a": 0.051}, "volume_above_measured_percent": 3.9, "magnetic_order": "none", "vCPU_hours": 0.07, "longest_run": "Our DFT code, PBE relaxation (4 atoms, 3,456 k-points, 4 steps): 27 s on 4 vCPUs (Intel Xeon)"}, {"method": "PBEsol", "program": "our DFT code", "values": {"volume": 15.43, "a": 3.952}, "minus_measured": {"volume": -0.02, "a": -0.002}, "volume_above_measured_percent": -0.2, "magnetic_order": "none", "vCPU_hours": 0.07, "longest_run": "Our DFT code, PBEsol relaxation (4 atoms, 3,456 k-points, 5 steps): 27 s on 4 vCPUs (Intel Xeon)"}, {"method": "PBEsol", "program": "VASP 6.6.1", "values": {"volume": 15.42, "a": 3.951}, "minus_measured": {"volume": -0.03, "a": -0.003}, "volume_above_measured_percent": -0.2, "magnetic_order": "none"}, {"method": "revPBE", "program": "our DFT code", "values": {"volume": 16.3, "a": 4.025}, "minus_measured": {"volume": 0.85, "a": 0.071}, "volume_above_measured_percent": 5.5, "magnetic_order": "none", "vCPU_hours": 0.059, "longest_run": "Our DFT code, revPBE single point (4 atoms, 128 k-points, spin-polarised): 12 s on 4 vCPUs (Intel Xeon)"}, {"method": "RPBE", "program": "our DFT code", "values": {"volume": 16.39, "a": 4.033}, "minus_measured": {"volume": 0.94, "a": 0.079}, "volume_above_measured_percent": 6.1, "magnetic_order": "none", "vCPU_hours": 0.052, "longest_run": "Our DFT code, RPBE relaxation (4 atoms, 686 k-points, 5 steps): 13 s on 4 vCPUs (Intel Xeon)"}], "GGAs with dispersion forces": [{"method": "BEEF-vdW", "program": "VASP 6.6.1", "values": {"volume": 16.34, "a": 4.028}, "minus_measured": {"volume": 0.89, "a": 0.074}, "volume_above_measured_percent": 5.7, "magnetic_order": "none"}, {"method": "optB86b-vdW", "program": "VASP 6.6.1", "values": {"volume": 15.75, "a": 3.979}, "minus_measured": {"volume": 0.3, "a": 0.025}, "volume_above_measured_percent": 1.9, "magnetic_order": "none"}, {"method": "optB88-vdW", "program": "VASP 6.6.1", "values": {"volume": 16.08, "a": 4.007}, "minus_measured": {"volume": 0.63, "a": 0.053}, "volume_above_measured_percent": 4.1, "magnetic_order": "none"}, {"method": "PBE+D3", "program": "our DFT code", "values": {"volume": 15.5, "a": 3.958}, "minus_measured": {"volume": 0.05, "a": 0.004}, "volume_above_measured_percent": 0.3, "magnetic_order": "none", "vCPU_hours": 0.04, "longest_run": "Our DFT code, PBE+D3 relaxation (4 atoms, 3,456 k-points, 5 steps): 11 s on 4 vCPUs (AMD EPYC)"}, {"method": "rev-vdW-DF2", "program": "VASP 6.6.1", "values": {"volume": 15.78, "a": 3.982}, "minus_measured": {"volume": 0.33, "a": 0.028}, "volume_above_measured_percent": 2.1, "magnetic_order": "none"}, {"method": "revPBE+D3", "program": "our DFT code", "values": {"volume": 15.23, "a": 3.935}, "minus_measured": {"volume": -0.22, "a": -0.019}, "volume_above_measured_percent": -1.5, "magnetic_order": "none", "vCPU_hours": 0.068, "longest_run": "Our DFT code, revPBE+D3 relaxation (4 atoms, 3,456 k-points, 5 steps): 27 s on 4 vCPUs (Intel Xeon)"}, {"method": "rVV10", "program": "VASP 6.6.1", "values": {"volume": 16.55, "a": 4.046}, "minus_measured": {"volume": 1.1, "a": 0.092}, "volume_above_measured_percent": 7.1, "magnetic_order": "none"}, {"method": "vdW-DF-cx", "program": "VASP 6.6.1", "values": {"volume": 15.52, "a": 3.96}, "minus_measured": {"volume": 0.07, "a": 0.006}, "volume_above_measured_percent": 0.4, "magnetic_order": "none"}, {"method": "vdW-DF2", "program": "VASP 6.6.1", "values": {"volume": 17.61, "a": 4.13}, "minus_measured": {"volume": 2.16, "a": 0.176}, "volume_above_measured_percent": 14.0, "magnetic_order": "none"}, {"method": "vdW-DF3-opt2", "program": "VASP 6.6.1", "values": {"volume": 15.73, "a": 3.977}, "minus_measured": {"volume": 0.28, "a": 0.023}, "volume_above_measured_percent": 1.8, "magnetic_order": "none"}], "meta-GGAs": [{"method": "LAK", "program": "VASP 6.6.1", "values": {"volume": 16.36, "a": 4.03}, "minus_measured": {"volume": 0.91, "a": 0.076}, "volume_above_measured_percent": 5.9, "magnetic_order": "ferromagnetic, undecided"}, {"method": "MS2", "program": "VASP 6.6.1", "values": {"volume": 15.42, "a": 3.951}, "minus_measured": {"volume": -0.03, "a": -0.003}, "volume_above_measured_percent": -0.2, "magnetic_order": "none"}, {"method": "revTPSS", "program": "VASP 6.6.1", "values": {"volume": 15.46, "a": 3.955}, "minus_measured": {"volume": 0.01, "a": 0.001}, "volume_above_measured_percent": 0.1, "magnetic_order": "none"}, {"method": "r²SCAN", "program": "our DFT code", "values": {"volume": 15.74, "a": 3.978}, "minus_measured": {"volume": 0.29, "a": 0.024}, "volume_above_measured_percent": 1.8, "magnetic_order": "none", "vCPU_hours": 0.093, "longest_run": "Our DFT code, r²SCAN relaxation (4 atoms, 3,456 k-points, 5 steps): 29 s on 4 vCPUs (Intel Xeon)"}, {"method": "r²SCAN", "program": "VASP 6.6.1", "values": {"volume": 15.73, "a": 3.978}, "minus_measured": {"volume": 0.28, "a": 0.024}, "volume_above_measured_percent": 1.8, "magnetic_order": "none"}, {"method": "r²SCAN", "program": "ABINIT 10.8.3", "values": {"volume": 15.82, "a": 3.985}, "minus_measured": {"volume": 0.37, "a": 0.031}, "volume_above_measured_percent": 2.4, "magnetic_order": "none"}, {"method": "r²SCAN+D3", "program": "our DFT code", "values": {"volume": 15.49, "a": 3.957}, "minus_measured": {"volume": 0.04, "a": 0.003}, "volume_above_measured_percent": 0.2, "magnetic_order": "none", "vCPU_hours": 0.04, "longest_run": "Our DFT code, r²SCAN+D3 relaxation (4 atoms, 3,456 k-points, 4 steps): 8 s on 4 vCPUs (AMD EPYC)"}, {"method": "r²SCAN+D4", "program": "our DFT code", "values": {"volume": 15.6, "a": 3.966}, "minus_measured": {"volume": 0.15, "a": 0.012}, "volume_above_measured_percent": 0.9, "magnetic_order": "none", "vCPU_hours": 0.05, "longest_run": "Our DFT code, r²SCAN+D4 single point (4 atoms, 500 k-points, spin-polarised, light settings): 12 s on 4 vCPUs (Intel Xeon)"}, {"method": "r²SCAN+rVV10", "program": "our DFT code", "values": {"volume": 15.56, "a": 3.963}, "minus_measured": {"volume": 0.11, "a": 0.009}, "volume_above_measured_percent": 0.7, "magnetic_order": "none", "vCPU_hours": 0.069, "longest_run": "Our DFT code, r²SCAN+rVV10 relaxation (4 atoms, 3,456 k-points, 5 steps): 7 s on 16 vCPUs (Intel Xeon)"}, {"method": "SCAN", "program": "VASP 6.6.1", "values": {"volume": 15.32, "a": 3.942}, "minus_measured": {"volume": -0.13, "a": -0.012}, "volume_above_measured_percent": -0.9, "magnetic_order": "none"}], "hybrid functionals": [{"method": "B3LYP", "program": "our DFT code", "values": {"volume": 16.42, "a": 4.035}, "minus_measured": {"volume": 0.97, "a": 0.081}, "volume_above_measured_percent": 6.2, "magnetic_order": "ferromagnetic, too faint to trust", "vCPU_hours": 3.4, "longest_run": "Our DFT code, B3LYP relaxation (4 atoms, 500 k-points, spin-polarised, 5 steps): 5.1 min on 16 vCPUs (Intel Xeon)"}, {"method": "HSE06", "program": "our DFT code", "values": {"volume": 15.64, "a": 3.97}, "minus_measured": {"volume": 0.19, "a": 0.016}, "volume_above_measured_percent": 1.2, "magnetic_order": "ferromagnetic, too faint to trust", "vCPU_hours": 2.8, "longest_run": "Our DFT code, HSE06 relaxation (4 atoms, 500 k-points, spin-polarised, 4 steps): 6.2 min on 16 vCPUs (Intel Xeon)"}, {"method": "HSE06", "program": "VASP 6.6.1", "values": {"volume": 15.62, "a": 3.968}, "minus_measured": {"volume": 0.17, "a": 0.014}, "volume_above_measured_percent": 1.1, "magnetic_order": "none"}, {"method": "HSE06+D3", "program": "our DFT code", "values": {"volume": 14.95, "a": 3.911}, "minus_measured": {"volume": -0.5, "a": -0.043}, "volume_above_measured_percent": -3.2, "magnetic_order": "ferromagnetic, too faint to trust", "vCPU_hours": 2.0, "longest_run": "Our DFT code, HSE06+D3 relaxation (4 atoms, 500 k-points, spin-polarised, 5 steps): 3.5 min on 16 vCPUs (AMD EPYC)"}, {"method": "HSEsol", "program": "our DFT code", "values": {"volume": 15.26, "a": 3.937}, "minus_measured": {"volume": -0.19, "a": -0.017}, "volume_above_measured_percent": -1.3, "magnetic_order": "ferromagnetic, too faint to trust", "vCPU_hours": 2.4, "longest_run": "Our DFT code, HSEsol relaxation (4 atoms, 500 k-points, spin-polarised, 5 steps): 3.8 min on 16 vCPUs (Intel Xeon)"}, {"method": "PBE0", "program": "our DFT code", "values": {"volume": 15.65, "a": 3.971}, "minus_measured": {"volume": 0.2, "a": 0.017}, "volume_above_measured_percent": 1.3, "magnetic_order": "ferromagnetic, too faint to trust", "vCPU_hours": 2.4, "longest_run": "Our DFT code, PBE0 relaxation (4 atoms, 500 k-points, spin-polarised, 4 steps): 3.3 min on 16 vCPUs (AMD EPYC)"}, {"method": "r²SCAN0", "program": "our DFT code", "values": {"volume": 15.48, "a": 3.956}, "minus_measured": {"volume": 0.03, "a": 0.002}, "volume_above_measured_percent": 0.1, "magnetic_order": "ferromagnetic", "vCPU_hours": 4.3, "longest_run": "Our DFT code, r²SCAN0 relaxation (4 atoms, 500 k-points, spin-polarised, 5 steps): 6.8 min on 16 vCPUs (Intel Xeon)"}, {"method": "r²SCANh", "program": "our DFT code", "values": {"volume": 15.63, "a": 3.969}, "minus_measured": {"volume": 0.18, "a": 0.015}, "volume_above_measured_percent": 1.1, "magnetic_order": "ferromagnetic, too faint to trust", "vCPU_hours": 1.5, "longest_run": "Our DFT code, r²SCANh relaxation (4 atoms, 500 k-points, spin-polarised, 4 steps): 2.2 min on 16 vCPUs (AMD EPYC)"}]}, "without_a_value": [{"methods": ["r²SCAN-L in VASP"], "why": "Our set-up doesn't run it."}, {"methods": ["OFR2 in VASP"], "why": "Our set-up doesn't run it."}]}